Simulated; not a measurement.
{"formula": "Ba4Cu3Ge20", "space_group": "Pm-3n", "property": "cell", "units": {"volume": "Å³ per atom", "a": "Å"}, "notes": ["The measured volume is a single paper's, mostly at room temperature, and other papers' can differ from it by 1 or 2%.", "A calculated cell leaves out zero-point and thermal expansion, unless its method names them.", "The starting structure is a measured one from the Crystallography Open Database, with 54 atoms in the primitive cell.", "A method without structure_from relaxed the crystal itself. Its time sums all of its runs on this crystal, with any search of magnetic orders. A method with structure_from starts from that ground state, whose runs its time leaves out, and so does one with relaxed_again_from, which then relaxes the crystal by its own method. Runs on elements and free atoms, which many crystals share, are mostly left out too. Machines differ, so like runs' times can differ severalfold. K-points are counted before symmetry."], "measured": [{"quantity": "volume", "value": 22.53, "conditions": "at an unlisted temperature", "source": "Johnsen et al., Chemistry of Materials 18, 4633, 2006; COD 4002394"}, {"quantity": "a", "value": 10.676, "conditions": "at an unlisted temperature", "source": "Johnsen et al., Chemistry of Materials 18, 4633, 2006; COD 4002394"}], "calculated": {"the local density approximation": [{"method": "LDA", "program": "our DFT code", "values": {"volume": 21.48, "a": 10.507}, "minus_measured": {"volume": -1.05, "a": -0.169}, "volume_above_measured_percent": -4.7, "vCPU_hours": 1.2, "longest_run": "Our DFT code, LDA single point with band energies (54 atoms, 54 k-points, bands at 19 k-points): 1.8 min on 16 vCPUs (Intel Xeon)"}], "GGAs": [{"method": "AM05", "program": "VASP 6.6.1", "values": {"volume": 22.13, "a": 10.612}, "minus_measured": {"volume": -0.4, "a": -0.064}, "volume_above_measured_percent": -1.8}, {"method": "BLYP", "program": "our DFT code", "values": {"volume": 25.11, "a": 11.068}, "minus_measured": {"volume": 2.58, "a": 0.392}, "volume_above_measured_percent": 11.4, "vCPU_hours": 1.5, "longest_run": "Our DFT code, BLYP relaxation (54 atoms, 32 k-points, 6 steps): 84 s on 16 vCPUs (Intel Xeon)"}, {"method": "PBE", "program": "our DFT code", "values": {"volume": 23.35, "a": 10.804}, "minus_measured": {"volume": 0.82, "a": 0.128}, "volume_above_measured_percent": 3.6, "vCPU_hours": 0.79, "longest_run": "Our DFT code, PBE single point (54 atoms, 32 k-points, light settings): 58 s on 4 vCPUs (AMD EPYC)"}, {"method": "PBEsol", "program": "our DFT code", "values": {"volume": 22.17, "a": 10.618}, "minus_measured": {"volume": -0.36, "a": -0.058}, "volume_above_measured_percent": -1.6, "vCPU_hours": 1.1, "longest_run": "Our DFT code, PBEsol single point with band energies (54 atoms, 54 k-points, bands at 19 k-points): 1.8 min on 16 vCPUs (Intel Xeon)"}, {"method": "revPBE", "program": "our DFT code", "values": {"volume": 23.92, "a": 10.891}, "minus_measured": {"volume": 1.39, "a": 0.215}, "volume_above_measured_percent": 6.2, "vCPU_hours": 1.2, "longest_run": "Our DFT code, revPBE single point (54 atoms, 5×5×5 k-mesh): 96 s on 16 vCPUs (Intel Xeon)"}, {"method": "RPBE", "program": "our DFT code", "values": {"volume": 24.15, "a": 10.925}, "minus_measured": {"volume": 1.62, "a": 0.249}, "volume_above_measured_percent": 7.2, "vCPU_hours": 2.0, "longest_run": "Our DFT code, RPBE single point with band energies (54 atoms, 54 k-points, bands at 19 k-points): 3.3 min on 16 vCPUs (Intel Xeon)"}], "GGAs with dispersion forces": [{"method": "BEEF-vdW", "program": "VASP 6.6.1", "values": {"volume": 23.98, "a": 10.9}, "minus_measured": {"volume": 1.45, "a": 0.224}, "volume_above_measured_percent": 6.4}, {"method": "optB86b-vdW", "program": "VASP 6.6.1", "values": {"volume": 22.68, "a": 10.698}, "minus_measured": {"volume": 0.15, "a": 0.022}, "volume_above_measured_percent": 0.6}, {"method": "optB88-vdW", "program": "VASP 6.6.1", "values": {"volume": 23.2, "a": 10.781}, "minus_measured": {"volume": 0.67, "a": 0.105}, "volume_above_measured_percent": 3.0}, {"method": "PBE+D3", "program": "our DFT code", "values": {"volume": 22.48, "a": 10.667}, "minus_measured": {"volume": -0.05, "a": -0.009}, "volume_above_measured_percent": -0.2, "vCPU_hours": 0.66, "longest_run": "Our DFT code, PBE+D3 single point (54 atoms, 32 k-points, light settings): 60 s on 4 vCPUs (AMD EPYC)"}, {"method": "rev-vdW-DF2", "program": "VASP 6.6.1", "values": {"volume": 22.83, "a": 10.722}, "minus_measured": {"volume": 0.3, "a": 0.046}, "volume_above_measured_percent": 1.3}, {"method": "revPBE+D3", "program": "our DFT code", "values": {"volume": 22.26, "a": 10.632}, "minus_measured": {"volume": -0.27, "a": -0.044}, "volume_above_measured_percent": -1.2, "vCPU_hours": 1.0, "longest_run": "Our DFT code, revPBE+D3 single point with band energies (54 atoms, 54 k-points, bands at 19 k-points): 1.9 min on 16 vCPUs (Intel Xeon)"}, {"method": "rVV10", "program": "VASP 6.6.1", "values": {"volume": 23.99, "a": 10.901}, "minus_measured": {"volume": 1.46, "a": 0.225}, "volume_above_measured_percent": 6.5}, {"method": "vdW-DF-cx", "program": "VASP 6.6.1", "values": {"volume": 22.29, "a": 10.637}, "minus_measured": {"volume": -0.24, "a": -0.039}, "volume_above_measured_percent": -1.1}, {"method": "vdW-DF2", "program": "VASP 6.6.1", "values": {"volume": 26.06, "a": 11.206}, "minus_measured": {"volume": 3.53, "a": 0.53}, "volume_above_measured_percent": 15.7}, {"method": "vdW-DF3-opt2", "program": "VASP 6.6.1", "values": {"volume": 22.74, "a": 10.709}, "minus_measured": {"volume": 0.21, "a": 0.033}, "volume_above_measured_percent": 0.9}], "meta-GGAs": [{"method": "LAK", "program": "VASP 6.6.1", "values": {"volume": 23.91, "a": 10.89}, "minus_measured": {"volume": 1.38, "a": 0.214}, "volume_above_measured_percent": 6.1}, {"method": "MS2", "program": "VASP 6.6.1", "values": {"volume": 22.03, "a": 10.596}, "minus_measured": {"volume": -0.5, "a": -0.08}, "volume_above_measured_percent": -2.2}, {"method": "revTPSS", "program": "VASP 6.6.1", "values": {"volume": 22.24, "a": 10.629}, "minus_measured": {"volume": -0.29, "a": -0.047}, "volume_above_measured_percent": -1.3}, {"method": "r²SCAN", "program": "our DFT code", "values": {"volume": 22.6, "a": 10.687}, "minus_measured": {"volume": 0.07, "a": 0.011}, "volume_above_measured_percent": 0.3, "vCPU_hours": 1.7, "longest_run": "Our DFT code, r²SCAN single point with band energies (54 atoms, 54 k-points, bands at 19 k-points): 3.9 min on 16 vCPUs (Intel Xeon)"}, {"method": "r²SCAN", "program": "VASP 6.6.1", "values": {"volume": 22.61, "a": 10.688}, "minus_measured": {"volume": 0.08, "a": 0.012}, "volume_above_measured_percent": 0.3}, {"method": "r²SCAN+D3", "program": "our DFT code", "values": {"volume": 22.21, "a": 10.624}, "minus_measured": {"volume": -0.32, "a": -0.052}, "volume_above_measured_percent": -1.4, "vCPU_hours": 1.2, "longest_run": "Our DFT code, r²SCAN+D3 single point (54 atoms, 5×5×5 k-mesh): 70 s on 16 vCPUs (Intel Xeon)"}, {"method": "r²SCAN+D4", "program": "our DFT code", "values": {"volume": 22.34, "a": 10.646}, "minus_measured": {"volume": -0.19, "a": -0.03}, "volume_above_measured_percent": -0.8, "vCPU_hours": 1.2, "longest_run": "Our DFT code, r²SCAN+D4 single point with band energies (54 atoms, 54 k-points, bands at 19 k-points): 1.8 min on 16 vCPUs (Intel Xeon)"}, {"method": "r²SCAN+rVV10", "program": "our DFT code", "values": {"volume": 22.29, "a": 10.637}, "minus_measured": {"volume": -0.24, "a": -0.039}, "volume_above_measured_percent": -1.1, "vCPU_hours": 2.7, "longest_run": "Our DFT code, r²SCAN+rVV10 single point (54 atoms, 5×5×5 k-mesh): 3.1 min on 16 vCPUs (Intel Xeon)"}, {"method": "SCAN", "program": "VASP 6.6.1", "values": {"volume": 22.32, "a": 10.641}, "minus_measured": {"volume": -0.21, "a": -0.035}, "volume_above_measured_percent": -1.0}], "hybrid functionals": [{"method": "B3LYP", "program": "our DFT code", "values": {"volume": 24.13, "a": 10.922}, "minus_measured": {"volume": 1.6, "a": 0.246}, "volume_above_measured_percent": 7.1, "vCPU_hours": 7.1, "longest_run": "Our DFT code, B3LYP relaxation (54 atoms, 4 k-points, 5 steps): 12 min on 32 vCPUs (AMD EPYC)"}, {"method": "HSE06", "program": "our DFT code", "values": {"volume": 22.79, "a": 10.716}, "minus_measured": {"volume": 0.26, "a": 0.04}, "volume_above_measured_percent": 1.1, "vCPU_hours": 4.5, "longest_run": "Our DFT code, HSE06 relaxation (54 atoms, 4 k-points, 4 steps): 7.5 min on 32 vCPUs (AMD EPYC)"}, {"method": "HSE06+D3", "program": "our DFT code", "values": {"volume": 21.7, "a": 10.543}, "minus_measured": {"volume": -0.83, "a": -0.133}, "volume_above_measured_percent": -3.7, "vCPU_hours": 7.5, "longest_run": "Our DFT code, HSE06+D3 relaxation (54 atoms, 4 k-points, 4 steps): 11 min on 32 vCPUs (Intel Xeon)"}, {"method": "HSEsol", "program": "our DFT code", "values": {"volume": 22.05, "a": 10.599}, "minus_measured": {"volume": -0.48, "a": -0.077}, "volume_above_measured_percent": -2.1, "vCPU_hours": 7.0, "longest_run": "Our DFT code, HSEsol relaxation (54 atoms, 4 k-points, 4 steps): 12 min on 32 vCPUs (AMD EPYC)"}, {"method": "PBE0", "program": "our DFT code", "values": {"volume": 22.73, "a": 10.707}, "minus_measured": {"volume": 0.2, "a": 0.031}, "volume_above_measured_percent": 0.9, "vCPU_hours": 10, "longest_run": "Our DFT code, PBE0 relaxation (54 atoms, 4 k-points, 4 steps): 18 min on 32 vCPUs (Intel Xeon)"}, {"method": "r²SCAN0", "program": "our DFT code", "values": {"volume": 22.39, "a": 10.653}, "minus_measured": {"volume": -0.14, "a": -0.023}, "volume_above_measured_percent": -0.6, "vCPU_hours": 5.9, "longest_run": "Our DFT code, r²SCAN0 relaxation (54 atoms, 4 k-points, 4 steps): 10 min on 32 vCPUs (AMD EPYC)"}, {"method": "r²SCANh", "program": "our DFT code", "values": {"volume": 22.52, "a": 10.674}, "minus_measured": {"volume": -0.01, "a": -0.002}, "volume_above_measured_percent": 0.0, "vCPU_hours": 6.6, "longest_run": "Our DFT code, r²SCANh relaxation (54 atoms, 4 k-points, 4 steps): 11 min on 32 vCPUs (AMD EPYC)"}]}, "without_a_value": [{"methods": ["OFR2 in VASP"], "why": "Our set-up doesn't run it."}]}